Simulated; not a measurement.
{"formula": "Sb2O3", "space_group": "Fd-3m", "property": "cell", "units": {"volume": "Å³ per atom", "a": "Å"}, "notes": ["The measured volume is a single paper's, mostly at room temperature, and other papers' can differ from it by 1 or 2%.", "A calculated cell leaves out zero-point and thermal expansion, unless its method names them.", "The starting structure is a measured one from the Crystallography Open Database, with 20 atoms in the primitive cell.", "A method without structure_from relaxed the crystal itself. Its time sums all of its runs on this crystal, with any search of magnetic orders. A method with structure_from starts from that ground state, whose runs its time leaves out, and so does one with relaxed_again_from, which then relaxes the crystal by its own method. Runs on elements and free atoms, which many crystals share, are mostly left out too. Machines differ, so like runs' times can differ severalfold. K-points are counted before symmetry."], "notes_on_several_methods": [{"methods": ["MACE-MPA-0 (a learned potential that was trained on PBE), at its own relaxed structure and not DFT's", "PET-MAD (a learned potential that was trained on r²SCAN), at its own relaxed structure and not DFT's", "PET-OMat (a learned potential that was trained on PBE), at its own relaxed structure and not DFT's", "PET-OMATPES (a learned potential that was trained on r²SCAN), at its own relaxed structure and not DFT's"], "note": "If its parts are held together only weakly, the volume can be far off, since the energy then changes little with the gaps between them and no potential has dispersion."}], "caution": "Some of these results are doubtful; see the notes after them.", "measured": [{"quantity": "volume", "value": 17.34, "conditions": "at an unlisted temperature", "source": "Svensson, Acta Crystallographica B, 1975; COD 9007609"}, {"quantity": "a", "value": 11.152, "conditions": "at an unlisted temperature", "source": "Svensson, Acta Crystallographica B, 1975; COD 9007609"}], "calculated": {"learned potentials": [{"method": "MACE-MPA-0 (a learned potential that was trained on PBE), at its own relaxed structure and not DFT's", "program": "UPET 0.3.1; MACE 0.3.16; ASE 3.30", "calculation": "a look by learned potentials", "caution": "Some of these results are doubtful; see the notes after them.", "values": {"volume": 20.01}, "minus_measured": {"volume": 2.67}, "vCPU_hours": 0.48, "longest_run": "The learned potentials MACE-MPA-0, PET-MAD, PET-OMat and PET-OMATPES, relaxation in each (40 atoms): 57 s on 4 vCPUs (Intel Xeon)", "time_is_shared_with": ["PET-MAD", "PET-OMATPES", "PET-OMat"]}, {"method": "PET-MAD (a learned potential that was trained on r²SCAN), at its own relaxed structure and not DFT's", "program": "UPET 0.3.1; MACE 0.3.16; ASE 3.30", "calculation": "a look by learned potentials", "caution": "Some of these results are doubtful; see the notes after them.", "values": {"volume": 18.11}, "minus_measured": {"volume": 0.77}, "vCPU_hours": 0.48, "longest_run": "The learned potentials MACE-MPA-0, PET-MAD, PET-OMat and PET-OMATPES, relaxation in each (40 atoms): 57 s on 4 vCPUs (Intel Xeon)", "time_is_shared_with": ["PET-OMATPES", "PET-OMat", "MACE-MPA-0"]}, {"method": "PET-OMat (a learned potential that was trained on PBE), at its own relaxed structure and not DFT's", "program": "UPET 0.3.1; MACE 0.3.16; ASE 3.30", "calculation": "a look by learned potentials", "caution": "Some of these results are doubtful; see the notes after them.", "values": {"volume": 18.92}, "minus_measured": {"volume": 1.58}, "vCPU_hours": 0.48, "longest_run": "The learned potentials MACE-MPA-0, PET-MAD, PET-OMat and PET-OMATPES, relaxation in each (40 atoms): 57 s on 4 vCPUs (Intel Xeon)", "time_is_shared_with": ["PET-MAD", "PET-OMATPES", "MACE-MPA-0"]}, {"method": "PET-OMATPES (a learned potential that was trained on r²SCAN), at its own relaxed structure and not DFT's", "program": "UPET 0.3.1; MACE 0.3.16; ASE 3.30", "calculation": "a look by learned potentials", "caution": "Some of these results are doubtful; see the notes after them.", "values": {"volume": 17.43}, "minus_measured": {"volume": 0.09}, "vCPU_hours": 0.48, "longest_run": "The learned potentials MACE-MPA-0, PET-MAD, PET-OMat and PET-OMATPES, relaxation in each (40 atoms): 57 s on 4 vCPUs (Intel Xeon)", "time_is_shared_with": ["PET-MAD", "PET-OMat", "MACE-MPA-0"]}], "the local density approximation": [{"method": "LDA", "program": "our DFT code", "values": {"volume": 15.92, "a": 10.839}, "minus_measured": {"volume": -1.42, "a": -0.313}, "volume_above_measured_percent": -8.2, "vCPU_hours": 0.033, "longest_run": "Our DFT code, LDA single point (20 atoms, 3×3×3 k-mesh, spin-polarised): 7 s on 4 vCPUs (AMD EPYC)"}], "GGAs": [{"method": "AM05", "program": "VASP 6.6.1", "values": {"volume": 18.04, "a": 11.301}, "minus_measured": {"volume": 0.7, "a": 0.149}, "volume_above_measured_percent": 4.1}, {"method": "BLYP", "program": "our DFT code", "caution": "Some of these results are doubtful; see the notes after them.", "values": {"volume": 22.7, "a": 12.2}, "minus_measured": {"volume": 5.36, "a": 1.048}, "volume_above_measured_percent": 30.9, "vCPU_hours": 0.064, "longest_run": "Our DFT code, BLYP relaxation (20 atoms, 3×3×3 k-mesh, 8 steps): 9 s on 4 vCPUs (AMD EPYC)"}, {"method": "PBE", "program": "VASP 6.6.1", "values": {"volume": 19.35, "a": 11.567}, "minus_measured": {"volume": 2.01, "a": 0.415}, "volume_above_measured_percent": 11.6}, {"method": "PBE", "program": "our DFT code", "values": {"volume": 19.37, "a": 11.573}, "minus_measured": {"volume": 2.03, "a": 0.421}, "volume_above_measured_percent": 11.7, "vCPU_hours": 0.091, "longest_run": "Our DFT code, PBE relaxation (20 atoms, 5×5×5 k-mesh, 2 steps): 14 s on 16 vCPUs (AMD EPYC)"}, {"method": "PBEsol", "program": "our DFT code", "values": {"volume": 16.92, "a": 11.062}, "minus_measured": {"volume": -0.42, "a": -0.09}, "volume_above_measured_percent": -2.4, "vCPU_hours": 0.033, "longest_run": "Our DFT code, PBEsol single point (20 atoms, 3×3×3 k-mesh, spin-polarised): 7 s on 4 vCPUs (AMD EPYC)"}, {"method": "PBEsol", "program": "VASP 6.6.1", "values": {"volume": 16.94, "a": 11.065}, "minus_measured": {"volume": -0.4, "a": -0.087}, "volume_above_measured_percent": -2.3}, {"method": "revPBE", "program": "our DFT code", "caution": "Some of these results are doubtful; see the notes after them.", "values": {"volume": 25.58, "a": 12.696}, "minus_measured": {"volume": 8.24, "a": 1.544}, "volume_above_measured_percent": 47.5, "vCPU_hours": 0.062, "longest_run": "Our DFT code, revPBE relaxation (20 atoms, 3×3×3 k-mesh, 10 steps): 11 s on 4 vCPUs (AMD EPYC)"}, {"method": "RPBE", "program": "our DFT code", "caution": "Some of these results are doubtful; see the notes after them.", "values": {"volume": 28.5, "a": 13.162}, "minus_measured": {"volume": 11.16, "a": 2.01}, "volume_above_measured_percent": 64.4, "vCPU_hours": 0.05, "longest_run": "Our DFT code, RPBE relaxation (20 atoms, 3×3×3 k-mesh, 10 steps): 11 s on 4 vCPUs (AMD EPYC)", "notes_on_the_results": {"notes": ["Its relaxation moved far from the starting structure, so its bonding may differ from the real crystal's."]}}], "GGAs with dispersion forces": [{"method": "BEEF-vdW", "program": "VASP 6.6.1", "values": {"volume": 20.36, "a": 11.766}, "minus_measured": {"volume": 3.02, "a": 0.614}, "volume_above_measured_percent": 17.4}, {"method": "optB86b-vdW", "program": "VASP 6.6.1", "values": {"volume": 17.27, "a": 11.137}, "minus_measured": {"volume": -0.07, "a": -0.015}, "volume_above_measured_percent": -0.4}, {"method": "optB88-vdW", "program": "VASP 6.6.1", "values": {"volume": 17.64, "a": 11.217}, "minus_measured": {"volume": 0.3, "a": 0.065}, "volume_above_measured_percent": 1.8}, {"method": "PBE+D3", "program": "our DFT code", "values": {"volume": 17.15, "a": 11.113}, "minus_measured": {"volume": -0.19, "a": -0.039}, "volume_above_measured_percent": -1.1, "vCPU_hours": 0.034, "longest_run": "Our DFT code, PBE+D3 relaxation (20 atoms, 3×3×3 k-mesh, 7 steps): 7 s on 4 vCPUs (AMD EPYC)"}, {"method": "rev-vdW-DF2", "program": "VASP 6.6.1", "values": {"volume": 17.49, "a": 11.186}, "minus_measured": {"volume": 0.15, "a": 0.034}, "volume_above_measured_percent": 0.9}, {"method": "revPBE+D3", "program": "our DFT code", "values": {"volume": 16.9, "a": 11.057}, "minus_measured": {"volume": -0.44, "a": -0.095}, "volume_above_measured_percent": -2.5, "vCPU_hours": 0.034, "longest_run": "Our DFT code, revPBE+D3 relaxation (20 atoms, 3×3×3 k-mesh, 7 steps): 7 s on 4 vCPUs (AMD EPYC)"}, {"method": "rVV10", "program": "VASP 6.6.1", "values": {"volume": 17.68, "a": 11.224}, "minus_measured": {"volume": 0.34, "a": 0.072}, "volume_above_measured_percent": 2.0}, {"method": "vdW-DF-cx", "program": "VASP 6.6.1", "values": {"volume": 16.89, "a": 11.055}, "minus_measured": {"volume": -0.45, "a": -0.097}, "volume_above_measured_percent": -2.6}, {"method": "vdW-DF2", "program": "VASP 6.6.1", "values": {"volume": 19.97, "a": 11.69}, "minus_measured": {"volume": 2.63, "a": 0.538}, "volume_above_measured_percent": 15.2}, {"method": "vdW-DF3-opt2", "program": "VASP 6.6.1", "values": {"volume": 17.25, "a": 11.134}, "minus_measured": {"volume": -0.09, "a": -0.018}, "volume_above_measured_percent": -0.5}], "meta-GGAs": [{"method": "LAK", "program": "VASP 6.6.1", "values": {"volume": 18.97, "a": 11.491}, "minus_measured": {"volume": 1.63, "a": 0.339}, "volume_above_measured_percent": 9.4}, {"method": "MS2", "program": "VASP 6.6.1", "values": {"volume": 17.56, "a": 11.2}, "minus_measured": {"volume": 0.22, "a": 0.048}, "volume_above_measured_percent": 1.3}, {"method": "r²SCAN", "program": "our DFT code", "values": {"volume": 18.03, "a": 11.3}, "minus_measured": {"volume": 0.69, "a": 0.148}, "volume_above_measured_percent": 4.0, "vCPU_hours": 0.054, "longest_run": "Our DFT code, r²SCAN single point (20 atoms, 3×3×3 k-mesh, spin-polarised): 9 s on 4 vCPUs (AMD EPYC)"}, {"method": "r²SCAN", "program": "VASP 6.6.1", "values": {"volume": 18.05, "a": 11.303}, "minus_measured": {"volume": 0.71, "a": 0.151}, "volume_above_measured_percent": 4.1}, {"method": "r²SCAN", "program": "ABINIT 10.8.3", "values": {"volume": 18.02, "a": 11.296}, "minus_measured": {"volume": 0.68, "a": 0.144}, "volume_above_measured_percent": 3.9}, {"method": "r²SCAN+D3", "program": "our DFT code", "values": {"volume": 17.18, "a": 11.119}, "minus_measured": {"volume": -0.16, "a": -0.033}, "volume_above_measured_percent": -0.9, "vCPU_hours": 0.074, "longest_run": "Our DFT code, r²SCAN+D3 relaxation (20 atoms, 3×3×3 k-mesh, 8 steps): 9 s on 4 vCPUs (AMD EPYC)"}, {"method": "r²SCAN+D4", "program": "our DFT code", "values": {"volume": 17.32, "a": 11.149}, "minus_measured": {"volume": -0.02, "a": -0.003}, "volume_above_measured_percent": -0.1, "vCPU_hours": 0.07, "longest_run": "Our DFT code, r²SCAN+D4 relaxation (20 atoms, 3×3×3 k-mesh, 7 steps): 9 s on 4 vCPUs (AMD EPYC)"}, {"method": "r²SCAN+rVV10", "program": "our DFT code", "values": {"volume": 17.08, "a": 11.096}, "minus_measured": {"volume": -0.26, "a": -0.056}, "volume_above_measured_percent": -1.5, "vCPU_hours": 0.14, "longest_run": "Our DFT code, r²SCAN+rVV10 single point with band energies (20 atoms, 3×3×3 k-mesh, bands at 21 k-points): 16 s on 16 vCPUs (Intel Xeon)"}, {"method": "SCAN", "program": "VASP 6.6.1", "values": {"volume": 17.79, "a": 11.248}, "minus_measured": {"volume": 0.45, "a": 0.096}, "volume_above_measured_percent": 2.6}], "hybrid functionals": [{"method": "B3LYP", "program": "our DFT code", "caution": "Some of these results are doubtful; see the notes after them.", "values": {"volume": 21.25, "a": 11.935}, "minus_measured": {"volume": 3.91, "a": 0.783}, "volume_above_measured_percent": 22.6, "vCPU_hours": 0.3, "longest_run": "Our DFT code, B3LYP relaxation (20 atoms, 2×2×2 k-mesh, 8 steps): 30 s on 16 vCPUs (Intel Xeon)"}, {"method": "HSE06", "program": "our DFT code", "values": {"volume": 19.02, "a": 11.503}, "minus_measured": {"volume": 1.68, "a": 0.351}, "volume_above_measured_percent": 9.7, "vCPU_hours": 0.62, "longest_run": "Our DFT code, HSE06 relaxation (20 atoms, 2×2×2 k-mesh, 7 steps): 95 s on 16 vCPUs (Intel Xeon)"}, {"method": "HSE06", "program": "VASP 6.6.1", "values": {"volume": 18.96, "a": 11.491}, "minus_measured": {"volume": 1.62, "a": 0.339}, "volume_above_measured_percent": 9.4}, {"method": "HSE06+D3", "program": "our DFT code", "values": {"volume": 16.52, "a": 10.974}, "minus_measured": {"volume": -0.82, "a": -0.178}, "volume_above_measured_percent": -4.7, "vCPU_hours": 0.27, "longest_run": "Our DFT code, HSE06 single point with band energies (20 atoms, 16 k-points, bands at 3 k-points): 23 s on 16 vCPUs (Intel Xeon)"}, {"method": "HSEsol", "program": "our DFT code", "values": {"volume": 17.1, "a": 11.101}, "minus_measured": {"volume": -0.24, "a": -0.051}, "volume_above_measured_percent": -1.4, "vCPU_hours": 0.44, "longest_run": "Our DFT code, HSEsol relaxation (20 atoms, 2×2×2 k-mesh, 6 steps): 56 s on 16 vCPUs (AMD EPYC)"}, {"method": "PBE0", "program": "our DFT code", "values": {"volume": 18.88, "a": 11.473}, "minus_measured": {"volume": 1.54, "a": 0.321}, "volume_above_measured_percent": 8.9, "vCPU_hours": 0.23, "longest_run": "Our DFT code, PBE0 relaxation (20 atoms, 2×2×2 k-mesh, 6 steps): 21 s on 16 vCPUs (AMD EPYC)"}, {"method": "r²SCAN0", "program": "our DFT code", "values": {"volume": 17.95, "a": 11.283}, "minus_measured": {"volume": 0.61, "a": 0.131}, "volume_above_measured_percent": 3.6, "vCPU_hours": 0.21, "longest_run": "Our DFT code, r²SCAN0 single point with band energies (20 atoms, 16 k-points, bands at 3 k-points): 18 s on 16 vCPUs (AMD EPYC)"}, {"method": "r²SCANh", "program": "our DFT code", "values": {"volume": 18.05, "a": 11.303}, "minus_measured": {"volume": 0.71, "a": 0.151}, "volume_above_measured_percent": 4.1, "vCPU_hours": 0.23, "longest_run": "Our DFT code, r²SCANh relaxation (20 atoms, 2×2×2 k-mesh, 5 steps): 22 s on 16 vCPUs (Intel Xeon)"}]}, "without_a_value": [{"methods": ["r²SCAN-L in VASP"], "why": "Our set-up doesn't run it."}, {"methods": ["OFR2 in VASP"], "why": "Our set-up doesn't run it."}], "notes_on_the_results": {"notes_on_several_methods": [{"methods": ["MACE-MPA-0 (a learned potential that was trained on PBE), at its own relaxed structure and not DFT's", "PET-MAD (a learned potential that was trained on r²SCAN), at its own relaxed structure and not DFT's", "PET-OMat (a learned potential that was trained on PBE), at its own relaxed structure and not DFT's", "PET-OMATPES (a learned potential that was trained on r²SCAN), at its own relaxed structure and not DFT's"], "note": "The two that learned r²SCAN differ by 4% in volume, so the structure above is doubtful, and the other's may be the nearer to r²SCAN's own."}, {"methods": ["BLYP", "revPBE", "RPBE", "B3LYP"], "note": "Its layers, chains or molecules are all but unbound in this functional, so its volume probably depends on where the relaxation stopped."}]}}